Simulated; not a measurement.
{"formula": "PdS", "space_group": "P4_2/m", "property": "formation and cohesive energy", "units": {"formation energy": "eV per atom", "cohesive energy": "eV per atom"}, "notes": ["A measured enthalpy of formation is usually for about 298 K, and from the elements in their standard states. It includes zero-point motion and the heat that the compound and its elements take up from 0 K, which a calculated formation energy leaves out.", "The measured volume is a single paper's, mostly at room temperature, and other papers' can differ from it by 1 or 2%.", "The starting structure is a measured one from the Crystallography Open Database, with 16 atoms in the primitive cell.", "A method without structure_from relaxed the crystal itself. Its time sums all of its runs on this crystal, with any search of magnetic orders. A method with structure_from starts from that ground state, whose runs its time leaves out, and so does one with relaxed_again_from, which then relaxes the crystal by its own method. Runs on elements and free atoms, which many crystals share, are mostly left out too. Machines differ, so like runs' times can differ severalfold. K-points are counted before symmetry."], "measured": [{"quantity": "enthalpy of formation", "value": -0.39, "conditions": "at 298 K, taken here to be of the form with space group P4_2/m", "source": "quoted by Stevanović et al., Physical Review B, 2012"}, {"quantity": "cohesive energy", "value": 3.79, "conditions": "as an enthalpy, which we made from the first enthalpy of formation above and the elements' measured enthalpies of atomisation at 298 K", "source": "for the elements, Li, A Compendium of Geochemistry, 2000, Table I-2, mostly from the NBS tables of 1982; Cox et al., CODATA Key Values for Thermodynamics, 1989", "remark": "Vibrations, and the free atoms' spin–orbit coupling, usually put such a value below the cohesive energy that is calculated without them, most of all with light or with heavy elements."}], "calculated": {"learned potentials": [{"method": "MACE-MPA-0 (a learned potential that was trained on PBE), at its own relaxed structure and not DFT's", "program": "UPET 0.3.1; MACE 0.3.16; ASE 3.30", "values": {"formation energy": -0.35}, "minus_measured": {"formation energy": 0.04}, "vCPU_hours": 0.45, "longest_run": "The learned potentials MACE-MPA-0, PET-MAD, PET-OMat and PET-OMATPES, relaxation in each (32 atoms): 1.9 min on 4 vCPUs (AMD EPYC)", "time_is_shared_with": ["PET-MAD", "PET-OMATPES", "PET-OMat"]}, {"method": "PET-MAD (a learned potential that was trained on r²SCAN), at its own relaxed structure and not DFT's", "program": "UPET 0.3.1; MACE 0.3.16; ASE 3.30", "values": {"formation energy": -0.462}, "minus_measured": {"formation energy": -0.072}, "vCPU_hours": 0.45, "longest_run": "The learned potentials MACE-MPA-0, PET-MAD, PET-OMat and PET-OMATPES, relaxation in each (32 atoms): 1.9 min on 4 vCPUs (AMD EPYC)", "time_is_shared_with": ["PET-OMATPES", "PET-OMat", "MACE-MPA-0"]}, {"method": "PET-OMat (a learned potential that was trained on PBE), at its own relaxed structure and not DFT's", "program": "UPET 0.3.1; MACE 0.3.16; ASE 3.30", "values": {"formation energy": -0.368}, "minus_measured": {"formation energy": 0.022}, "vCPU_hours": 0.45, "longest_run": "The learned potentials MACE-MPA-0, PET-MAD, PET-OMat and PET-OMATPES, relaxation in each (32 atoms): 1.9 min on 4 vCPUs (AMD EPYC)", "time_is_shared_with": ["PET-MAD", "PET-OMATPES", "MACE-MPA-0"]}, {"method": "PET-OMATPES (a learned potential that was trained on r²SCAN), at its own relaxed structure and not DFT's", "program": "UPET 0.3.1; MACE 0.3.16; ASE 3.30", "values": {"formation energy": -0.458}, "minus_measured": {"formation energy": -0.068}, "vCPU_hours": 0.45, "longest_run": "The learned potentials MACE-MPA-0, PET-MAD, PET-OMat and PET-OMATPES, relaxation in each (32 atoms): 1.9 min on 4 vCPUs (AMD EPYC)", "time_is_shared_with": ["PET-MAD", "PET-OMat", "MACE-MPA-0"]}], "the local density approximation": [{"method": "LDA", "program": "our DFT code", "notes": ["Its PAW files were made for PBE, and in tests two programs' LDA formation energies typically differed by 0.01 eV per atom, and by 0.02 in oxides."], "values": {"formation energy": -0.472}, "minus_measured": {"formation energy": -0.082}, "volume_above_measured_percent": -3.6, "vCPU_hours": 0.23, "longest_run": "Our DFT code, LDA single point with band energies (16 atoms, 180 k-points, bands at 411 k-points): 18 s on 16 vCPUs (Intel Xeon)"}], "GGAs": [{"method": "BLYP", "program": "our DFT code", "notes": ["Its formation energy is from fcc Pd (space group Fm-3m, ferromagnetic in BLYP, unlike the real metal) and orthorhombic S₈ (space group Fddd)."], "values": {"formation energy": -0.353}, "minus_measured": {"formation energy": 0.037}, "volume_above_measured_percent": 10.6, "vCPU_hours": 0.28, "longest_run": "Our DFT code, BLYP single point with band energies (16 atoms, 144 k-points, bands at 361 k-points): 22 s on 16 vCPUs (Intel Xeon)"}, {"method": "PBE", "program": "VASP 6.6.1", "notes": ["Its formation energy is from fcc Pd (space group Fm-3m, ferromagnetic in PBE, unlike the real metal) and orthorhombic S₈ (space group Fddd)."], "values": {"formation energy": -0.375}, "minus_measured": {"formation energy": 0.015}, "volume_above_measured_percent": 3.6}, {"method": "PBE", "program": "our DFT code", "values": {"formation energy": -0.38}, "minus_measured": {"formation energy": 0.01}, "volume_above_measured_percent": 3.5, "vCPU_hours": 0.27, "longest_run": "Our DFT code, PBE single point with band energies (16 atoms, 144 k-points, bands at 393 k-points): 23 s on 16 vCPUs (Intel Xeon)"}, {"method": "PBEsol", "program": "our DFT code", "values": {"formation energy": -0.441}, "minus_measured": {"formation energy": -0.051}, "volume_above_measured_percent": -1.3, "vCPU_hours": 0.34, "longest_run": "Our DFT code, PBEsol single point with band energies (16 atoms, 180 k-points, bands at 411 k-points): 33 s on 16 vCPUs (AMD EPYC)"}, {"method": "PBEsol", "program": "VASP 6.6.1", "values": {"formation energy": -0.436}, "minus_measured": {"formation energy": -0.046}, "volume_above_measured_percent": -1.2, "notes_on_the_results": {"notes": ["Its formation energy is from fcc Pd (space group Fm-3m, ferromagnetic in PBEsol, unlike the real metal) and orthorhombic S₈ (space group Fddd)."]}}, {"method": "revPBE", "program": "our DFT code", "values": {"formation energy": -0.313}, "minus_measured": {"formation energy": 0.077}, "volume_above_measured_percent": 5.6, "vCPU_hours": 0.24, "longest_run": "Our DFT code, revPBE single point with band energies (16 atoms, 144 k-points, bands at 364 k-points): 22 s on 16 vCPUs (Intel Xeon)", "notes_on_the_results": {"notes": ["Its formation energy is from fcc Pd (space group Fm-3m, ferromagnetic in revPBE, unlike the real metal) and orthorhombic S₈ (space group Fddd)."]}}, {"method": "RPBE", "program": "our DFT code", "notes": ["Its formation energy is from fcc Pd (space group Fm-3m, ferromagnetic in RPBE, unlike the real metal) and orthorhombic S₈ (space group Fddd)."], "values": {"formation energy": -0.302}, "minus_measured": {"formation energy": 0.088}, "volume_above_measured_percent": 6.5, "vCPU_hours": 0.26, "longest_run": "Our DFT code, RPBE single point with band energies (16 atoms, 144 k-points, bands at 364 k-points): 22 s on 16 vCPUs (Intel Xeon)"}], "GGAs with dispersion forces": [{"method": "BEEF-vdW", "program": "VASP 6.6.1", "values": {"formation energy": -0.336}, "minus_measured": {"formation energy": 0.054}, "volume_above_measured_percent": 6.1, "notes_on_the_results": {"notes": ["Its formation energy is from fcc Pd (space group Fm-3m, ferromagnetic in BEEF-vdW, unlike the real metal) and orthorhombic S₈ (space group Fddd)."]}}, {"method": "optB86b-vdW", "program": "VASP 6.6.1", "values": {"formation energy": -0.411}, "minus_measured": {"formation energy": -0.021}, "volume_above_measured_percent": 1.6, "notes_on_the_results": {"notes": ["Its formation energy is from fcc Pd (space group Fm-3m, ferromagnetic in optB86b-vdW, unlike the real metal) and orthorhombic S₈ (space group Fddd)."]}}, {"method": "optB88-vdW", "program": "VASP 6.6.1", "values": {"formation energy": -0.418}, "minus_measured": {"formation energy": -0.028}, "volume_above_measured_percent": 3.9, "notes_on_the_results": {"notes": ["Its formation energy is from fcc Pd (space group Fm-3m, ferromagnetic in optB88-vdW, unlike the real metal) and orthorhombic S₈ (space group Fddd)."]}}, {"method": "PBE+D3", "program": "our DFT code", "values": {"formation energy": -0.409}, "minus_measured": {"formation energy": -0.019}, "volume_above_measured_percent": -0.2, "vCPU_hours": 0.28, "longest_run": "Our DFT code, PBE+D3 single point with band energies (16 atoms, 180 k-points, bands at 411 k-points): 27 s on 16 vCPUs (Intel Xeon)"}, {"method": "rev-vdW-DF2", "program": "VASP 6.6.1", "values": {"formation energy": -0.419}, "minus_measured": {"formation energy": -0.029}, "volume_above_measured_percent": 1.9, "notes_on_the_results": {"notes": ["Its formation energy is from fcc Pd (space group Fm-3m, ferromagnetic in rev-vdW-DF2, unlike the real metal) and orthorhombic S₈ (space group Fddd)."]}}, {"method": "revPBE+D3", "program": "our DFT code", "values": {"formation energy": -0.403}, "minus_measured": {"formation energy": -0.013}, "volume_above_measured_percent": -1.7, "vCPU_hours": 0.27, "longest_run": "Our DFT code, revPBE+D3 single point with band energies (16 atoms, 180 k-points, bands at 411 k-points): 26 s on 16 vCPUs (Intel Xeon)"}, {"method": "rVV10", "program": "VASP 6.6.1", "values": {"formation energy": -0.392}, "minus_measured": {"formation energy": -0.002}, "volume_above_measured_percent": 6.3, "notes_on_the_results": {"notes": ["Its formation energy is from fcc Pd (space group Fm-3m, ferromagnetic in rVV10, unlike the real metal) and orthorhombic S₈ (space group Fddd)."]}}, {"method": "vdW-DF-cx", "program": "VASP 6.6.1", "values": {"formation energy": -0.414}, "minus_measured": {"formation energy": -0.024}, "volume_above_measured_percent": -0.1}, {"method": "vdW-DF2", "program": "VASP 6.6.1", "values": {"formation energy": -0.393}, "minus_measured": {"formation energy": -0.003}, "volume_above_measured_percent": 14.4, "notes_on_the_results": {"notes": ["Its formation energy is from fcc Pd (space group Fm-3m, ferromagnetic in vdW-DF2, unlike the real metal) and orthorhombic S₈ (space group Fddd)."]}}, {"method": "vdW-DF3-opt2", "program": "VASP 6.6.1", "values": {"formation energy": -0.427}, "minus_measured": {"formation energy": -0.037}, "volume_above_measured_percent": 1.4, "notes_on_the_results": {"notes": ["Its formation energy is from fcc Pd (space group Fm-3m, ferromagnetic in vdW-DF3-opt2, unlike the real metal) and orthorhombic S₈ (space group Fddd)."]}}, {"method": "BEEF-vdW, with its ensemble's spread", "program": "VASP 6.6.1", "relaxed_again_from": "r²SCAN", "uncertainty_of_the_calculation": {"formation energy": 0.08}, "values": {"formation energy": -0.336}, "minus_measured": {"formation energy": 0.054}}], "meta-GGAs": [{"method": "LAK", "program": "VASP 6.6.1", "notes": ["Its formation energy is from fcc Pd (space group Fm-3m, ferromagnetic in LAK, unlike the real metal) and orthorhombic S₈ (space group Fddd)."], "values": {"formation energy": -0.468}, "minus_measured": {"formation energy": -0.078}, "volume_above_measured_percent": 8.4}, {"method": "MS2", "program": "VASP 6.6.1", "values": {"formation energy": -0.365}, "minus_measured": {"formation energy": 0.025}, "volume_above_measured_percent": 1.3, "notes_on_the_results": {"notes": ["Its formation energy is from fcc Pd (space group Fm-3m, ferromagnetic in MS2, unlike the real metal) and orthorhombic S₈ (space group Fddd)."]}}, {"method": "OFR2", "program": "VASP 6.6.1", "notes": ["In our tests this functional took one or more elements, which it isn't run on, to energies that seem too low by over 0.1 eV per atom. A compound could do the same."], "values": {"formation energy": -0.442}, "minus_measured": {"formation energy": -0.052}, "volume_above_measured_percent": 0.4, "notes_on_the_results": {"notes": ["Its formation energy is from fcc Pd (space group Fm-3m, ferromagnetic in OFR2, unlike the real metal) and orthorhombic S₈ (space group Fddd)."]}}, {"method": "revTPSS", "program": "VASP 6.6.1", "notes": ["In our tests this functional took one or more elements, which it isn't run on, to energies that seem too low by over 0.1 eV per atom. A compound could do the same."], "values": {"formation energy": -0.271}, "minus_measured": {"formation energy": 0.119}, "volume_above_measured_percent": 0.8, "notes_on_the_results": {"notes": ["Its formation energy is from fcc Pd (space group Fm-3m, ferromagnetic in revTPSS, unlike the real metal) and orthorhombic S₈ (space group Fddd)."]}}, {"method": "r²SCAN", "program": "our DFT code", "values": {"formation energy": -0.467, "cohesive energy": 3.99}, "minus_measured": {"formation energy": -0.077, "cohesive energy": 0.2}, "volume_above_measured_percent": 1.8, "vCPU_hours": 0.12, "longest_run": "Our DFT code, r²SCAN single point with band energies (16 atoms, 96 k-points, bands at 87 k-points): 31 s on 4 vCPUs (Intel Xeon 6975P-C)", "notes_on_the_results": {"notes": ["Its formation energy is from fcc Pd (space group Fm-3m, ferromagnetic in r²SCAN, unlike the real metal; the moments lower it by about 10 meV per atom) and orthorhombic S₈ (space group Fddd)."]}}, {"method": "r²SCAN", "program": "VASP 6.6.1", "values": {"formation energy": -0.471, "cohesive energy": 3.98}, "minus_measured": {"formation energy": -0.081, "cohesive energy": 0.19}, "volume_above_measured_percent": 1.8, "notes_on_the_results": {"notes": ["Its formation energy is from fcc Pd (space group Fm-3m, ferromagnetic in r²SCAN, unlike the real metal; the moments lower it by about 10 meV per atom) and orthorhombic S₈ (space group Fddd)."]}}, {"method": "r²SCAN", "program": "ABINIT 10.8.3", "values": {"formation energy": -0.463}, "minus_measured": {"formation energy": -0.073}, "volume_above_measured_percent": 2.3, "notes_on_the_results": {"notes": ["Its formation energy is from fcc Pd (space group Fm-3m, ferromagnetic in r²SCAN, unlike the real metal; the moments lower it by about 10 meV per atom) and orthorhombic S₈ (space group Fddd)."]}}, {"method": "r²SCAN+D3", "program": "our DFT code", "values": {"formation energy": -0.471}, "minus_measured": {"formation energy": -0.081}, "volume_above_measured_percent": 0.2, "vCPU_hours": 0.17, "longest_run": "Our DFT code, r²SCAN+D3 single point with band energies (16 atoms, 96 k-points, bands at 87 k-points): 14 s on 16 vCPUs (AMD EPYC)", "notes_on_the_results": {"notes": ["Its formation energy is from fcc Pd (space group Fm-3m, ferromagnetic in r²SCAN+D3, unlike the real metal; the moments lower it by about 10 meV per atom) and orthorhombic S₈ (space group Fddd)."]}}, {"method": "r²SCAN+D4", "program": "our DFT code", "values": {"formation energy": -0.501}, "minus_measured": {"formation energy": -0.111}, "volume_above_measured_percent": 2.5, "vCPU_hours": 0.13, "longest_run": "Our DFT code, r²SCAN+D4 single point (16 atoms, 128 k-points): 11 s on 4 vCPUs (AMD EPYC)", "notes_on_the_results": {"notes": ["Its formation energy is from fcc Pd (space group Fm-3m, ferromagnetic in r²SCAN+D4, unlike the real metal; the moments lower it by about 10 meV per atom) and orthorhombic S₈ (space group Fddd)."]}}, {"method": "r²SCAN+rVV10", "program": "our DFT code", "values": {"formation energy": -0.469, "cohesive energy": 4.23}, "minus_measured": {"formation energy": -0.079, "cohesive energy": 0.44}, "volume_above_measured_percent": 0.6, "vCPU_hours": 0.16, "longest_run": "Our DFT code, r²SCAN+rVV10 single point (16 atoms, 128 k-points): 13 s on 4 vCPUs (AMD EPYC)", "notes_on_the_results": {"notes": ["Its formation energy is from fcc Pd (space group Fm-3m, ferromagnetic in r²SCAN+rVV10, unlike the real metal; the moments lower it by about 10 meV per atom) and orthorhombic S₈ (space group Fddd)."]}}, {"method": "r²SCAN-L", "program": "VASP 6.6.1", "notes": ["In our tests this functional took one or more elements, which it isn't run on, to energies that seem too low by over 0.1 eV per atom. A compound could do the same."], "values": {"formation energy": -0.443}, "minus_measured": {"formation energy": -0.053}, "volume_above_measured_percent": 3.6, "notes_on_the_results": {"notes": ["Its formation energy is from fcc Pd (space group Fm-3m, ferromagnetic in r²SCAN-L, unlike the real metal) and orthorhombic S₈ (space group Fddd)."]}}, {"method": "SCAN", "program": "VASP 6.6.1", "notes": ["Its formation energy is from fcc Pd (space group Fm-3m, ferromagnetic in SCAN, unlike the real metal) and orthorhombic S₈ (space group Fddd)."], "values": {"formation energy": -0.48}, "minus_measured": {"formation energy": -0.09}, "volume_above_measured_percent": 1.0}], "hybrid functionals": [{"method": "B3LYP", "program": "our DFT code", "values": {"formation energy": -0.494}, "minus_measured": {"formation energy": -0.104}, "volume_above_measured_percent": 6.8, "vCPU_hours": 1.9, "longest_run": "Our DFT code, B3LYP single point (16 atoms, 32 k-points, spin-polarised): 2.7 min on 16 vCPUs (AMD EPYC)", "notes_on_the_results": {"notes": ["Its formation energy is from fcc Pd (space group Fm-3m, ferromagnetic in the lowest state that our search found in B3LYP, unlike the real metal) and orthorhombic S₈ (space group Fddd)."]}}, {"method": "HSE06", "program": "our DFT code", "notes": ["Its formation energy is from fcc Pd (space group Fm-3m, ferromagnetic in the lowest state that our search found in HSE06, unlike the real metal; the moments lower it by about 50 meV per atom) and orthorhombic S₈ (space group Fddd)."], "values": {"formation energy": -0.534}, "minus_measured": {"formation energy": -0.144}, "volume_above_measured_percent": 0.8, "vCPU_hours": 2.3, "longest_run": "Our DFT code, HSE06 single point (16 atoms, 32 k-points, spin-polarised): 3.5 min on 16 vCPUs (Intel Xeon)"}, {"method": "HSE06", "program": "VASP 6.6.1", "notes": ["Its formation energy is from fcc Pd (space group Fm-3m, ferromagnetic in the lowest state that our search found in HSE06, unlike the real metal; the moments lower it by about 50 meV per atom) and orthorhombic S₈ (space group Fddd)."], "values": {"formation energy": -0.529}, "minus_measured": {"formation energy": -0.139}, "volume_above_measured_percent": 0.6}, {"method": "HSE06+D3", "program": "our DFT code", "values": {"formation energy": -0.537}, "minus_measured": {"formation energy": -0.147}, "volume_above_measured_percent": -3.1, "vCPU_hours": 2.5, "longest_run": "Our DFT code, HSE06+D3 single point (16 atoms, 32 k-points, spin-polarised): 3.7 min on 16 vCPUs (Intel Xeon)", "notes_on_the_results": {"notes": ["Its formation energy is from fcc Pd (space group Fm-3m, ferromagnetic in the lowest state that our search found in HSE06+D3, unlike the real metal; the moments lower it by about 50 meV per atom) and orthorhombic S₈ (space group Fddd)."]}}, {"method": "HSEsol", "program": "our DFT code", "values": {"formation energy": -0.58}, "minus_measured": {"formation energy": -0.19}, "volume_above_measured_percent": -2.1, "vCPU_hours": 2.8, "longest_run": "Our DFT code, HSEsol relaxation (16 atoms, 32 k-points, 5 steps): 3.2 min on 16 vCPUs (AMD EPYC)", "notes_on_the_results": {"notes": ["Its formation energy is from fcc Pd (space group Fm-3m, ferromagnetic in the lowest state that our search found in HSEsol, unlike the real metal) and orthorhombic S₈ (space group Fddd)."]}}, {"method": "PBE0", "program": "our DFT code", "values": {"formation energy": -0.553}, "minus_measured": {"formation energy": -0.163}, "volume_above_measured_percent": 0.8, "vCPU_hours": 1.8, "longest_run": "Our DFT code, PBE0 single point (16 atoms, 32 k-points): 83 s on 16 vCPUs (Intel Xeon)", "notes_on_the_results": {"notes": ["Its formation energy is from fcc Pd (space group Fm-3m, ferromagnetic in the lowest state that our search found in PBE0, unlike the real metal) and orthorhombic S₈ (space group Fddd)."]}}, {"method": "r²SCAN0", "program": "our DFT code", "values": {"formation energy": -0.613}, "minus_measured": {"formation energy": -0.223}, "volume_above_measured_percent": 0.1, "vCPU_hours": 1.9, "longest_run": "Our DFT code, r²SCAN0 single point (16 atoms, 32 k-points, spin-polarised): 2.9 min on 16 vCPUs (AMD EPYC)", "notes_on_the_results": {"notes": ["Its formation energy is from fcc Pd (space group Fm-3m, ferromagnetic in the lowest state that our search found in r²SCAN0, unlike the real metal) and orthorhombic S₈ (space group Fddd)."]}}, {"method": "r²SCANh", "program": "our DFT code", "values": {"formation energy": -0.522}, "minus_measured": {"formation energy": -0.132}, "volume_above_measured_percent": 1.0, "vCPU_hours": 1.5, "longest_run": "Our DFT code, r²SCANh single point (16 atoms, 32 k-points, spin-polarised): 95 s on 16 vCPUs (AMD EPYC)", "notes_on_the_results": {"notes": ["Its formation energy is from fcc Pd (space group Fm-3m, ferromagnetic in the lowest state that our search found in r²SCANh, unlike the real metal) and orthorhombic S₈ (space group Fddd)."]}}], "the RPA": [{"method": "RPA", "program": "VASP 6.6.1", "structure_from": "r²SCAN", "uncertainty_of_the_calculation": {"formation energy": 0.03, "cohesive energy": 0.07}, "notes": ["The RPA's orbitals, r²SCAN's and not PBEsol's, were chosen here partly because they matched measured energies and volumes slightly better, in tests that may have included this crystal."], "values": {"formation energy": -0.42, "cohesive energy": 3.57}, "minus_measured": {"formation energy": -0.03, "cohesive energy": -0.22}}]}, "without_a_value": [{"methods": ["AM05 in VASP"], "why": "It ran, and gave no value of this that we count. Its report says: Elemental S couldn't be calculated in AM05, so there is no formation energy."}, {"methods": ["AFQMC on cohesion, on r²SCAN in our DFT code"], "why": "Our set-up doesn't run it: This set-up of AFQMC has no energy for a free atom of Pd."}, {"methods": ["diffusion Monte Carlo on cohesion, on r²SCAN in our DFT code, using Quantum ESPRESSO 7.5 only for DFT steps"], "why": "It gave no result. The calculation failed on PdS in P4_2/m. It has almost no gap in LDA, whose orbitals this tool takes, and the tool is set up only for a clear one."}]}